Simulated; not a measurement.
{"formula": "Ir", "space_group": "Fm-3m", "property": "heat capacity and entropy", "units": {"heat capacity": "J/(K·mol of atoms)", "standard entropy": "J/(K·mol of atoms)"}, "notes": ["A measured heat capacity is at constant pressure, and so tends to lie above one at constant volume. It also includes any share of the spins and of the conduction electrons.", "A measured entropy includes any share of the spins and of the conduction electrons, and what expansion adds, which a value at a fixed volume leaves out.", "The starting structure is a measured one from the Crystallography Open Database, with 1 atom in the primitive cell.", "A method without structure_from relaxed the crystal itself. Its time sums all of its runs on this crystal, with any search of magnetic orders. A method with structure_from starts from that ground state, whose runs its time leaves out, and so does one with relaxed_again_from, which then relaxes the crystal by its own method. Runs on elements and free atoms, which many crystals share, are mostly left out too. Machines differ, so like runs' times can differ severalfold. K-points are counted before symmetry."], "measured": [{"quantity": "heat capacity", "value": 25.1, "conditions": "at 298.15 K, from a thermochemical table", "source": "quoted by the CRC Handbook of Chemistry and Physics, 2000"}, {"quantity": "standard entropy", "value": 35.5, "conditions": "at 298.15 K, from a thermochemical table", "source": "quoted by the CRC Handbook of Chemistry and Physics, 2000"}], "calculated": {"learned potentials": [{"method": "PET-MAD, quasi-harmonic to first order, at constant pressure, on a structure that the potential relaxed and DFT didn't, at 300 K", "program": "the learned potential PET-MAD", "relaxed_again_from": "r²SCAN", "calculation": "quasi-harmonic phonons in a learned potential", "values": {"heat capacity": 24.5}, "minus_measured": {"heat capacity": -0.6}, "vCPU_hours": 0.049, "longest_run": "The learned potential PET-MAD, relaxation, and quasi-harmonic phonons in supercells (1-atom unit cell): 33 s on 4 vCPUs (AMD EPYC)"}, {"method": "PET-OMAD, quasi-harmonic to first order, at constant pressure, on a structure that the potential relaxed and DFT didn't, at 300 K", "program": "the learned potential PET-OMAD", "relaxed_again_from": "r²SCAN", "calculation": "quasi-harmonic phonons in a learned potential", "values": {"heat capacity": 24.1}, "minus_measured": {"heat capacity": -1.0}, "vCPU_hours": 0.036, "longest_run": "The learned potential PET-OMAD, relaxation, and quasi-harmonic phonons in supercells (1-atom unit cell): 24 s on 4 vCPUs (AMD EPYC)"}, {"method": "PET-OMat, quasi-harmonic to first order, at constant pressure, on a structure that the potential relaxed and DFT didn't, at 300 K", "program": "the learned potential PET-OMat", "relaxed_again_from": "r²SCAN", "calculation": "quasi-harmonic phonons in a learned potential", "values": {"heat capacity": 24.5}, "minus_measured": {"heat capacity": -0.6}, "vCPU_hours": 0.034, "longest_run": "The learned potential PET-OMat, relaxation, and quasi-harmonic phonons in supercells (1-atom unit cell): 23 s on 4 vCPUs (AMD EPYC)"}], "GGAs": [{"method": "PBEsol, quasi-harmonic to first order, at constant pressure, with the electrons' part, if any, at 300 K, on the crystal relaxed again in that", "program": "The DFT code; the learned potential PET-OMAD; the learned potential PET-MAD; the learned potential PET-OMat", "relaxed_again_from": "r²SCAN", "calculation": "quasi-harmonic phonons", "notes": ["Learned potentials only chose its wavevectors and screened its stability."], "values": {"heat capacity": 24.9}, "minus_measured": {"heat capacity": -0.2}, "vCPU_hours": 0.25, "longest_run": "PBEsol single point (6 atoms, 336 k-points): 18 s on 4 vCPUs (Intel Xeon)"}], "meta-GGAs": [{"method": "r²SCAN, quasi-harmonic to first order, at constant pressure, with the electrons' part, if any, at 300 K", "program": "The DFT code; the learned potential PET-OMAD; the learned potential PET-MAD; the learned potential PET-OMat", "structure_from": "r²SCAN", "calculation": "quasi-harmonic phonons", "notes": ["Learned potentials only chose its wavevectors and screened its stability."], "values": {"heat capacity": 24.9}, "minus_measured": {"heat capacity": -0.2}, "vCPU_hours": 0.64, "longest_run": "r²SCAN single point (6 atoms, 336 k-points): 54 s on 4 vCPUs (AMD EPYC)"}]}}